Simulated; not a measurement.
{"formula": "PtAl", "space_group": "P2_13", "property": "Sommerfeld coefficient", "units": {"Sommerfeld coefficient": "mJ/(mol K²)"}, "notes": ["A measured coefficient includes the enhancement of the electrons' mass by phonons and by spin fluctuations.", "A value from a ground state's bands leaves out spin–orbit coupling.", "The starting structure is a calculated one from the Materials Project, with 8 atoms in the primitive cell.", "A method without structure_from relaxed the crystal itself. Its time sums all of its runs on this crystal, with any search of magnetic orders. A method with structure_from starts from that ground state, whose runs its time leaves out, and so does one with relaxed_again_from, which then relaxes the crystal by its own method. Runs on elements and free atoms, which many crystals share, are mostly left out too. Machines differ, so like runs' times can differ severalfold. K-points are counted before symmetry."], "measured": [{"quantity": "Sommerfeld coefficient", "value": 0.86, "conditions": "roughly, at low temperatures, from the heat capacity, on a single crystal", "source": "Saini et al., arXiv:2310.04717, 2023"}], "calculated": {"the local density approximation": [{"method": "LDA's bands alone, averaged over about 0.1 eV", "program": "our DFT code", "values": {"Sommerfeld coefficient": 0.688}, "minus_measured": {"Sommerfeld coefficient": -0.172}, "vCPU_hours": 0.074, "longest_run": "Our DFT code, LDA single point with band energies (8 atoms, 432 k-points, bands at 121 k-points): 18 s on 4 vCPUs (Intel Xeon)"}], "GGAs": [{"method": "AM05's bands alone, averaged over about 0.1 eV", "program": "VASP 6.6.1", "values": {"Sommerfeld coefficient": 0.743}, "minus_measured": {"Sommerfeld coefficient": -0.117}}, {"method": "BLYP's bands alone, averaged over about 0.1 eV", "program": "our DFT code", "values": {"Sommerfeld coefficient": 1.05}, "minus_measured": {"Sommerfeld coefficient": 0.19}, "vCPU_hours": 0.077, "longest_run": "Our DFT code, BLYP single point with band energies (8 atoms, 432 k-points, bands at 139 k-points): 19 s on 4 vCPUs (Intel Xeon)"}, {"method": "PBE's bands alone, averaged over about 0.1 eV", "program": "VASP 6.6.1", "values": {"Sommerfeld coefficient": 0.834}, "minus_measured": {"Sommerfeld coefficient": -0.026}}, {"method": "PBE's bands alone, averaged over about 0.1 eV", "program": "our DFT code", "values": {"Sommerfeld coefficient": 0.806}, "minus_measured": {"Sommerfeld coefficient": -0.054}, "vCPU_hours": 0.087, "longest_run": "Our DFT code, PBE single point with band energies (8 atoms, 432 k-points, bands at 121 k-points): 19 s on 4 vCPUs (Intel Xeon)"}, {"method": "PBEsol's bands alone, averaged over about 0.1 eV", "program": "our DFT code", "values": {"Sommerfeld coefficient": 0.718}, "minus_measured": {"Sommerfeld coefficient": -0.142}, "vCPU_hours": 0.073, "longest_run": "Our DFT code, PBEsol single point with band energies (8 atoms, 432 k-points, bands at 121 k-points): 17 s on 4 vCPUs (Intel Xeon)"}, {"method": "PBEsol's bands alone, averaged over about 0.1 eV", "program": "VASP 6.6.1", "values": {"Sommerfeld coefficient": 0.748}, "minus_measured": {"Sommerfeld coefficient": -0.112}}, {"method": "revPBE's bands alone, averaged over about 0.1 eV", "program": "our DFT code", "values": {"Sommerfeld coefficient": 0.837}, "minus_measured": {"Sommerfeld coefficient": -0.023}, "vCPU_hours": 0.083, "longest_run": "Our DFT code, revPBE single point with band energies (8 atoms, 432 k-points, bands at 139 k-points): 20 s on 4 vCPUs (Intel Xeon)"}, {"method": "RPBE's bands alone, averaged over about 0.1 eV", "program": "our DFT code", "values": {"Sommerfeld coefficient": 0.849}, "minus_measured": {"Sommerfeld coefficient": -0.011}, "vCPU_hours": 0.082, "longest_run": "Our DFT code, RPBE single point with band energies (8 atoms, 432 k-points, bands at 139 k-points): 19 s on 4 vCPUs (Intel Xeon)"}], "GGAs with dispersion forces": [{"method": "BEEF-vdW's bands alone, averaged over about 0.1 eV", "program": "VASP 6.6.1", "values": {"Sommerfeld coefficient": 0.899}, "minus_measured": {"Sommerfeld coefficient": 0.039}}, {"method": "optB86b-vdW's bands alone, averaged over about 0.1 eV", "program": "VASP 6.6.1", "values": {"Sommerfeld coefficient": 0.814}, "minus_measured": {"Sommerfeld coefficient": -0.046}}, {"method": "optB88-vdW's bands alone, averaged over about 0.1 eV", "program": "VASP 6.6.1", "values": {"Sommerfeld coefficient": 0.901}, "minus_measured": {"Sommerfeld coefficient": 0.041}}, {"method": "PBE+D3's bands alone, averaged over about 0.1 eV", "program": "our DFT code", "values": {"Sommerfeld coefficient": 0.72}, "minus_measured": {"Sommerfeld coefficient": -0.14}, "vCPU_hours": 0.083, "longest_run": "Our DFT code, PBE+D3 relaxation (8 atoms, 432 k-points, 5 steps): 18 s on 4 vCPUs (Intel Xeon)"}, {"method": "rev-vdW-DF2's bands alone, averaged over about 0.1 eV", "program": "VASP 6.6.1", "values": {"Sommerfeld coefficient": 0.823}, "minus_measured": {"Sommerfeld coefficient": -0.037}}, {"method": "revPBE+D3's bands alone, averaged over about 0.1 eV", "program": "our DFT code", "values": {"Sommerfeld coefficient": 0.678}, "minus_measured": {"Sommerfeld coefficient": -0.182}, "vCPU_hours": 0.08, "longest_run": "Our DFT code, revPBE+D3 single point with band energies (8 atoms, 432 k-points, bands at 121 k-points): 18 s on 4 vCPUs (Intel Xeon)"}, {"method": "rVV10's bands alone, averaged over about 0.1 eV", "program": "VASP 6.6.1", "values": {"Sommerfeld coefficient": 0.894}, "minus_measured": {"Sommerfeld coefficient": 0.034}}, {"method": "vdW-DF-cx's bands alone, averaged over about 0.1 eV", "program": "VASP 6.6.1", "values": {"Sommerfeld coefficient": 0.772}, "minus_measured": {"Sommerfeld coefficient": -0.088}}, {"method": "vdW-DF2's bands alone, averaged over about 0.1 eV", "program": "VASP 6.6.1", "values": {"Sommerfeld coefficient": 1.2}, "minus_measured": {"Sommerfeld coefficient": 0.34}}, {"method": "vdW-DF3-opt2's bands alone, averaged over about 0.1 eV", "program": "VASP 6.6.1", "values": {"Sommerfeld coefficient": 0.816}, "minus_measured": {"Sommerfeld coefficient": -0.044}}], "meta-GGAs": [{"method": "LAK's bands alone, averaged over about 0.1 eV", "program": "VASP 6.6.1", "values": {"Sommerfeld coefficient": 0.688}, "minus_measured": {"Sommerfeld coefficient": -0.172}}, {"method": "MS2's bands alone, averaged over about 0.1 eV", "program": "VASP 6.6.1", "values": {"Sommerfeld coefficient": 0.718}, "minus_measured": {"Sommerfeld coefficient": -0.142}}, {"method": "OFR2's bands alone, averaged over about 0.1 eV", "program": "VASP 6.6.1", "values": {"Sommerfeld coefficient": 0.757}, "minus_measured": {"Sommerfeld coefficient": -0.103}}, {"method": "revTPSS's bands alone, averaged over about 0.1 eV", "program": "VASP 6.6.1", "values": {"Sommerfeld coefficient": 0.757}, "minus_measured": {"Sommerfeld coefficient": -0.103}}, {"method": "r²SCAN's bands alone, averaged over about 0.1 eV", "program": "our DFT code", "values": {"Sommerfeld coefficient": 0.674}, "minus_measured": {"Sommerfeld coefficient": -0.186}, "vCPU_hours": 0.08, "longest_run": "Our DFT code, r²SCAN single point with band energies (8 atoms, 432 k-points, bands at 121 k-points): 16 s on 4 vCPUs (AMD EPYC)"}, {"method": "r²SCAN's bands alone, averaged over about 0.1 eV", "program": "VASP 6.6.1", "values": {"Sommerfeld coefficient": 0.697}, "minus_measured": {"Sommerfeld coefficient": -0.163}}, {"method": "r²SCAN's bands alone, averaged over about 0.1 eV", "program": "ABINIT 10.8.3", "values": {"Sommerfeld coefficient": 0.718}, "minus_measured": {"Sommerfeld coefficient": -0.142}}, {"method": "r²SCAN+D3's bands alone, averaged over about 0.1 eV", "program": "our DFT code", "values": {"Sommerfeld coefficient": 0.643}, "minus_measured": {"Sommerfeld coefficient": -0.217}, "vCPU_hours": 0.091, "longest_run": "Our DFT code, r²SCAN+D3 single point with band energies (8 atoms, 432 k-points, bands at 121 k-points): 22 s on 4 vCPUs (Intel Xeon)"}, {"method": "r²SCAN+D4's bands alone, averaged over about 0.1 eV", "program": "our DFT code", "values": {"Sommerfeld coefficient": 0.656}, "minus_measured": {"Sommerfeld coefficient": -0.204}, "vCPU_hours": 0.089, "longest_run": "Our DFT code, r²SCAN+D4 single point with band energies (8 atoms, 432 k-points, bands at 121 k-points): 19 s on 4 vCPUs (Intel Xeon)"}, {"method": "r²SCAN+rVV10's bands alone, averaged over about 0.1 eV", "program": "our DFT code", "values": {"Sommerfeld coefficient": 0.652}, "minus_measured": {"Sommerfeld coefficient": -0.208}, "vCPU_hours": 0.11, "longest_run": "Our DFT code, r²SCAN+rVV10 single point with band energies (8 atoms, 432 k-points, bands at 121 k-points): 18 s on 4 vCPUs (Intel Xeon)"}, {"method": "r²SCAN-L's bands alone, averaged over about 0.1 eV", "program": "VASP 6.6.1", "values": {"Sommerfeld coefficient": 0.868}, "minus_measured": {"Sommerfeld coefficient": 0.008}}, {"method": "SCAN's bands alone, averaged over about 0.1 eV", "program": "VASP 6.6.1", "values": {"Sommerfeld coefficient": 0.611}, "minus_measured": {"Sommerfeld coefficient": -0.249}}]}}